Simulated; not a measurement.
{"formula": "Cu3SbSe3", "space_group": "Pnma", "property": "cell", "units": {"volume": "Å³ per atom", "a": "Å", "b": "Å", "c": "Å"}, "notes": ["The measured volume is a single paper's, mostly at room temperature, and other papers' can differ from it by 1 or 2%.", "A calculated cell leaves out zero-point and thermal expansion, unless its method names them.", "The starting structure is a measured one from the Crystallography Open Database, with 28 atoms in the primitive cell.", "A method without structure_from relaxed the crystal itself. Its time sums all of its runs on this crystal, with any search of magnetic orders. A method with structure_from starts from that ground state, whose runs its time leaves out, and so does one with relaxed_again_from, which then relaxes the crystal by its own method. Runs on elements and free atoms, which many crystals share, are mostly left out too. Machines differ, so like runs' times can differ severalfold. K-points are counted before symmetry."], "measured": [{"quantity": "volume", "value": 20.7, "conditions": "at an unlisted temperature", "source": "Pfitzner, Zeitschrift für anorganische und allgemeine Chemie 621, 685, 1995; COD 1536567"}, {"quantity": "a", "value": 7.986, "conditions": "at an unlisted temperature", "source": "Pfitzner, Zeitschrift für anorganische und allgemeine Chemie 621, 685, 1995; COD 1536567"}, {"quantity": "b", "value": 10.614, "conditions": "at an unlisted temperature", "source": "Pfitzner, Zeitschrift für anorganische und allgemeine Chemie 621, 685, 1995; COD 1536567"}, {"quantity": "c", "value": 6.837, "conditions": "at an unlisted temperature", "source": "Pfitzner, Zeitschrift für anorganische und allgemeine Chemie 621, 685, 1995; COD 1536567"}], "calculated": {"the local density approximation": [{"method": "LDA", "program": "our DFT code", "values": {"volume": 19.3, "a": 7.841, "b": 10.396, "c": 6.628}, "minus_measured": {"volume": -1.4, "a": -0.145, "b": -0.218, "c": -0.209}, "volume_above_measured_percent": -6.8, "vCPU_hours": 0.78, "longest_run": "Our DFT code, LDA single point (28 atoms, 96 k-points): 53 s on 4 vCPUs (AMD EPYC)"}], "GGAs": [{"method": "AM05", "program": "VASP 6.6.1", "values": {"volume": 20.13, "a": 7.958, "b": 10.518, "c": 6.733}, "minus_measured": {"volume": -0.57, "a": -0.028, "b": -0.096, "c": -0.104}, "volume_above_measured_percent": -2.7}, {"method": "BLYP", "program": "our DFT code", "values": {"volume": 23.6, "a": 8.183, "b": 10.743, "c": 7.516}, "minus_measured": {"volume": 2.9, "a": 0.197, "b": 0.129, "c": 0.679}, "volume_above_measured_percent": 14.0, "vCPU_hours": 1.3, "longest_run": "Our DFT code, BLYP relaxation (28 atoms, 24 k-points, 10 steps): 80 s on 16 vCPUs (AMD EPYC)"}, {"method": "PBE", "program": "VASP 6.6.1", "values": {"volume": 21.35, "a": 8.092, "b": 10.658, "c": 6.932}, "minus_measured": {"volume": 0.65, "a": 0.106, "b": 0.044, "c": 0.095}, "volume_above_measured_percent": 3.1}, {"method": "PBE", "program": "our DFT code", "values": {"volume": 21.31, "a": 8.09, "b": 10.659, "c": 6.92}, "minus_measured": {"volume": 0.61, "a": 0.104, "b": 0.045, "c": 0.083}, "volume_above_measured_percent": 3.0, "vCPU_hours": 1.2, "longest_run": "Our DFT code, PBE single point with band energies (28 atoms, 54 k-points, bands at 73 k-points): 1.9 min on 16 vCPUs (AMD EPYC)"}, {"method": "PBEsol", "program": "our DFT code", "values": {"volume": 19.93, "a": 7.94, "b": 10.5, "c": 6.694}, "minus_measured": {"volume": -0.77, "a": -0.046, "b": -0.114, "c": -0.143}, "volume_above_measured_percent": -3.7, "vCPU_hours": 0.75, "longest_run": "Our DFT code, PBEsol single point (28 atoms, 96 k-points): 55 s on 4 vCPUs (AMD EPYC)"}, {"method": "PBEsol", "program": "VASP 6.6.1", "values": {"volume": 20.0, "a": 7.946, "b": 10.508, "c": 6.708}, "minus_measured": {"volume": -0.7, "a": -0.04, "b": -0.106, "c": -0.129}, "volume_above_measured_percent": -3.4}, {"method": "revPBE", "program": "our DFT code", "values": {"volume": 22.01, "a": 8.164, "b": 10.719, "c": 7.043}, "minus_measured": {"volume": 1.31, "a": 0.178, "b": 0.105, "c": 0.206}, "volume_above_measured_percent": 6.4, "vCPU_hours": 1.0, "longest_run": "Our DFT code, revPBE relaxation (28 atoms, 24 k-points, 8 steps): 66 s on 16 vCPUs (AMD EPYC)"}, {"method": "RPBE", "program": "our DFT code", "values": {"volume": 22.34, "a": 8.181, "b": 10.722, "c": 7.132}, "minus_measured": {"volume": 1.64, "a": 0.195, "b": 0.108, "c": 0.295}, "volume_above_measured_percent": 7.9, "vCPU_hours": 0.97, "longest_run": "Our DFT code, RPBE relaxation (28 atoms, 24 k-points, 8 steps): 48 s on 16 vCPUs (Intel Xeon)"}], "GGAs with dispersion forces": [{"method": "BEEF-vdW", "program": "VASP 6.6.1", "values": {"volume": 22.16, "a": 8.096, "b": 10.633, "c": 7.207}, "minus_measured": {"volume": 1.46, "a": 0.11, "b": 0.019, "c": 0.37}, "volume_above_measured_percent": 7.1}, {"method": "optB86b-vdW", "program": "VASP 6.6.1", "values": {"volume": 20.41, "a": 7.889, "b": 10.417, "c": 6.954}, "minus_measured": {"volume": -0.29, "a": -0.097, "b": -0.197, "c": 0.117}, "volume_above_measured_percent": -1.4}, {"method": "optB88-vdW", "program": "VASP 6.6.1", "values": {"volume": 21.24, "a": 7.974, "b": 10.521, "c": 7.09}, "minus_measured": {"volume": 0.54, "a": -0.012, "b": -0.093, "c": 0.253}, "volume_above_measured_percent": 2.6}, {"method": "PBE+D3", "program": "our DFT code", "caution": "Some of these results are doubtful; see the notes after them.", "values": {"volume": 19.26, "a": 7.716, "b": 10.29, "c": 6.791}, "minus_measured": {"volume": -1.44, "a": -0.27, "b": -0.324, "c": -0.046}, "volume_above_measured_percent": -7.0, "vCPU_hours": 0.78, "longest_run": "Our DFT code, PBE+D3 single point (28 atoms, 96 k-points): 54 s on 4 vCPUs (AMD EPYC)", "notes_on_the_results": {"notes": ["Its relaxation moved far from the starting structure, so its bonding may differ from the real crystal's."]}}, {"method": "rev-vdW-DF2", "program": "VASP 6.6.1", "values": {"volume": 20.64, "a": 7.935, "b": 10.459, "c": 6.963}, "minus_measured": {"volume": -0.06, "a": -0.051, "b": -0.155, "c": 0.126}, "volume_above_measured_percent": -0.3}, {"method": "revPBE+D3", "program": "our DFT code", "caution": "Some of these results are doubtful; see the notes after them.", "values": {"volume": 18.47, "a": 7.695, "b": 10.245, "c": 6.562}, "minus_measured": {"volume": -2.23, "a": -0.291, "b": -0.369, "c": -0.275}, "volume_above_measured_percent": -10.7, "vCPU_hours": 0.92, "longest_run": "Our DFT code, revPBE+D3 relaxation (28 atoms, 24 k-points, 9 steps): 73 s on 16 vCPUs (AMD EPYC)", "notes_on_the_results": {"notes": ["Its relaxation moved far from the starting structure, so its bonding may differ from the real crystal's."]}}, {"method": "rVV10", "program": "VASP 6.6.1", "values": {"volume": 21.79, "a": 8.025, "b": 10.577, "c": 7.187}, "minus_measured": {"volume": 1.09, "a": 0.039, "b": -0.037, "c": 0.35}, "volume_above_measured_percent": 5.3}, {"method": "vdW-DF-cx", "program": "VASP 6.6.1", "values": {"volume": 20.13, "a": 7.981, "b": 10.528, "c": 6.707}, "minus_measured": {"volume": -0.57, "a": -0.005, "b": -0.086, "c": -0.13}, "volume_above_measured_percent": -2.8}, {"method": "vdW-DF2", "program": "VASP 6.6.1", "values": {"volume": 24.38, "a": 8.267, "b": 10.894, "c": 7.58}, "minus_measured": {"volume": 3.68, "a": 0.281, "b": 0.28, "c": 0.743}, "volume_above_measured_percent": 17.8}, {"method": "vdW-DF3-opt2", "program": "VASP 6.6.1", "values": {"volume": 20.51, "a": 7.918, "b": 10.44, "c": 6.947}, "minus_measured": {"volume": -0.19, "a": -0.068, "b": -0.174, "c": 0.11}, "volume_above_measured_percent": -0.9}], "meta-GGAs": [{"method": "LAK", "program": "VASP 6.6.1", "values": {"volume": 22.55, "a": 8.127, "b": 10.742, "c": 7.233}, "minus_measured": {"volume": 1.85, "a": 0.141, "b": 0.128, "c": 0.396}, "volume_above_measured_percent": 9.0}, {"method": "MS2", "program": "VASP 6.6.1", "values": {"volume": 20.15, "a": 7.977, "b": 10.559, "c": 6.697}, "minus_measured": {"volume": -0.55, "a": -0.009, "b": -0.055, "c": -0.14}, "volume_above_measured_percent": -2.7}, {"method": "OFR2", "program": "VASP 6.6.1", "values": {"volume": 20.12, "a": 7.956, "b": 10.527, "c": 6.726}, "minus_measured": {"volume": -0.58, "a": -0.03, "b": -0.087, "c": -0.111}, "volume_above_measured_percent": -2.8}, {"method": "r²SCAN", "program": "our DFT code", "values": {"volume": 20.73, "a": 8.017, "b": 10.604, "c": 6.829}, "minus_measured": {"volume": 0.03, "a": 0.031, "b": -0.01, "c": -0.008}, "volume_above_measured_percent": 0.2, "vCPU_hours": 1.5, "longest_run": "Our DFT code, r²SCAN single point with band energies (28 atoms, 54 k-points, bands at 73 k-points): 56 s on 16 vCPUs (AMD EPYC)"}, {"method": "r²SCAN", "program": "VASP 6.6.1", "values": {"volume": 20.73, "a": 8.01, "b": 10.606, "c": 6.832}, "minus_measured": {"volume": 0.03, "a": 0.024, "b": -0.008, "c": -0.005}, "volume_above_measured_percent": 0.2}, {"method": "r²SCAN", "program": "ABINIT 10.8.3", "values": {"volume": 20.77, "a": 8.018, "b": 10.608, "c": 6.838}, "minus_measured": {"volume": 0.07, "a": 0.032, "b": -0.006, "c": 0.001}, "volume_above_measured_percent": 0.4}, {"method": "r²SCAN+D3", "program": "our DFT code", "values": {"volume": 20.19, "a": 7.961, "b": 10.552, "c": 6.731}, "minus_measured": {"volume": -0.51, "a": -0.025, "b": -0.062, "c": -0.106}, "volume_above_measured_percent": -2.4, "vCPU_hours": 1.3, "longest_run": "Our DFT code, r²SCAN+D3 single point with band energies (28 atoms, 54 k-points, bands at 7 k-points): 47 s on 16 vCPUs (AMD EPYC)"}, {"method": "r²SCAN+D4", "program": "our DFT code", "values": {"volume": 20.36, "a": 7.978, "b": 10.569, "c": 6.761}, "minus_measured": {"volume": -0.34, "a": -0.008, "b": -0.045, "c": -0.076}, "volume_above_measured_percent": -1.6, "vCPU_hours": 1.3, "longest_run": "Our DFT code, r²SCAN+D4 single point (28 atoms, 96 k-points): 50 s on 16 vCPUs (AMD EPYC)"}, {"method": "r²SCAN+rVV10", "program": "our DFT code", "values": {"volume": 20.32, "a": 7.978, "b": 10.572, "c": 6.745}, "minus_measured": {"volume": -0.38, "a": -0.008, "b": -0.042, "c": -0.092}, "volume_above_measured_percent": -1.8, "vCPU_hours": 1.7, "longest_run": "Our DFT code, r²SCAN+rVV10 single point with band energies (28 atoms, 54 k-points, bands at 29 k-points): 65 s on 16 vCPUs (AMD EPYC)"}, {"method": "r²SCAN-L", "program": "VASP 6.6.1", "values": {"volume": 21.13, "a": 8.033, "b": 10.541, "c": 6.988}, "minus_measured": {"volume": 0.43, "a": 0.047, "b": -0.073, "c": 0.151}, "volume_above_measured_percent": 2.1}, {"method": "SCAN", "program": "VASP 6.6.1", "values": {"volume": 20.54, "a": 7.983, "b": 10.61, "c": 6.791}, "minus_measured": {"volume": -0.16, "a": -0.003, "b": -0.004, "c": -0.046}, "volume_above_measured_percent": -0.7}], "hybrid functionals": [{"method": "B3LYP", "program": "our DFT code", "values": {"volume": 23.13, "a": 8.163, "b": 10.78, "c": 7.359}, "minus_measured": {"volume": 2.43, "a": 0.177, "b": 0.166, "c": 0.522}, "volume_above_measured_percent": 11.7, "vCPU_hours": 9.6, "longest_run": "Our DFT code, B3LYP single point (28 atoms, 12 k-points, spin-polarised): 4.0 min on 32 vCPUs (AMD EPYC)"}, {"method": "HSE06", "program": "our DFT code", "values": {"volume": 21.22, "a": 8.051, "b": 10.638, "c": 6.937}, "minus_measured": {"volume": 0.52, "a": 0.065, "b": 0.024, "c": 0.1}, "volume_above_measured_percent": 2.5, "vCPU_hours": 7.9, "longest_run": "Our DFT code, HSE06 single point (28 atoms, 12 k-points, spin-polarised): 4.0 min on 32 vCPUs (AMD EPYC)"}, {"method": "HSE06+D3", "program": "our DFT code", "values": {"volume": 19.59, "a": 7.897, "b": 10.473, "c": 6.632}, "minus_measured": {"volume": -1.11, "a": -0.089, "b": -0.141, "c": -0.205}, "volume_above_measured_percent": -5.3, "vCPU_hours": 11, "longest_run": "Our DFT code, HSE06+D3 single point (28 atoms, 12 k-points, spin-polarised): 5.6 min on 32 vCPUs (Intel Xeon)"}, {"method": "HSEsol", "program": "our DFT code", "values": {"volume": 20.23, "a": 7.948, "b": 10.531, "c": 6.768}, "minus_measured": {"volume": -0.47, "a": -0.038, "b": -0.083, "c": -0.069}, "volume_above_measured_percent": -2.3, "vCPU_hours": 31, "longest_run": "Our DFT code, HSEsol relaxation (28 atoms, 12 k-points, 8 steps): 20 min on 32 vCPUs (Intel Xeon)"}, {"method": "PBE0", "program": "our DFT code", "values": {"volume": 21.18, "a": 8.05, "b": 10.622, "c": 6.937}, "minus_measured": {"volume": 0.48, "a": 0.064, "b": 0.008, "c": 0.1}, "volume_above_measured_percent": 2.3, "vCPU_hours": 12, "longest_run": "Our DFT code, PBE0 single point (28 atoms, 12 k-points, spin-polarised): 9.8 min on 32 vCPUs (AMD EPYC)"}, {"method": "r²SCAN0", "program": "our DFT code", "values": {"volume": 20.96, "a": 8.026, "b": 10.608, "c": 6.894}, "minus_measured": {"volume": 0.26, "a": 0.04, "b": -0.006, "c": 0.057}, "volume_above_measured_percent": 1.3, "vCPU_hours": 11, "longest_run": "Our DFT code, r²SCAN0 single point (28 atoms, 12 k-points, spin-polarised): 6.8 min on 32 vCPUs (AMD EPYC)"}, {"method": "r²SCANh", "program": "our DFT code", "values": {"volume": 20.8, "a": 8.016, "b": 10.597, "c": 6.857}, "minus_measured": {"volume": 0.1, "a": 0.03, "b": -0.017, "c": 0.02}, "volume_above_measured_percent": 0.5, "vCPU_hours": 9.6, "longest_run": "Our DFT code, r²SCANh single point (28 atoms, 12 k-points, spin-polarised): 6.3 min on 32 vCPUs (AMD EPYC)"}]}}